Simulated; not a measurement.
{"formula": "Cd", "space_group": "P6_3/mmc", "property": "Sommerfeld coefficient", "units": {"Sommerfeld coefficient": "mJ/(mol K²)"}, "notes": ["A measured coefficient includes the enhancement of the electrons' mass by phonons and by spin fluctuations.", "The measured volume is a single paper's, mostly at room temperature, and other papers' can differ from it by 1 or 2%.", "A value from a ground state's bands leaves out spin–orbit coupling.", "The starting structure is a measured one from the Crystallography Open Database, with 2 atoms in the primitive cell.", "A method without structure_from relaxed the crystal itself. Its time sums all of its runs on this crystal, with any search of magnetic orders. A method with structure_from starts from that ground state, whose runs its time leaves out, and so does one with relaxed_again_from, which then relaxes the crystal by its own method. Runs on elements and free atoms, which many crystals share, are mostly left out too. Machines differ, so like runs' times can differ severalfold. K-points are counted before symmetry."], "measured": [{"quantity": "Sommerfeld coefficient", "value": 0.688, "conditions": "from the heat capacity", "source": "quoted by Wikipedia"}], "calculated": {"the local density approximation": [{"method": "LDA's bands alone, averaged over about 0.1 eV", "program": "our DFT code", "values": {"Sommerfeld coefficient": 0.505}, "minus_measured": {"Sommerfeld coefficient": -0.183}, "volume_above_measured_percent": -7.6, "vCPU_hours": 0.073, "longest_run": "Our DFT code, LDA relaxation (2 atoms, 2,601 k-points, 17 steps): 35 s on 4 vCPUs (Intel Xeon)"}], "GGAs": [{"method": "AM05's bands alone, averaged over about 0.1 eV", "program": "VASP 6.6.1", "values": {"Sommerfeld coefficient": 0.489}, "minus_measured": {"Sommerfeld coefficient": -0.199}, "volume_above_measured_percent": -2.2}, {"method": "BLYP's bands alone, averaged over about 0.1 eV", "program": "our DFT code", "values": {"Sommerfeld coefficient": 0.742}, "minus_measured": {"Sommerfeld coefficient": 0.054}, "volume_above_measured_percent": 26.3, "vCPU_hours": 0.047, "longest_run": "Our DFT code, BLYP relaxation (2 atoms, 2,601 k-points, 10 steps): 12 s on 4 vCPUs (AMD EPYC)"}, {"method": "PBE's bands alone, averaged over about 0.1 eV", "program": "our DFT code", "values": {"Sommerfeld coefficient": 0.68}, "minus_measured": {"Sommerfeld coefficient": -0.008}, "volume_above_measured_percent": 5.6, "vCPU_hours": 0.056, "longest_run": "Our DFT code, PBE relaxation (2 atoms, 5,324 k-points, 10 steps): 27 s on 4 vCPUs (AMD EPYC)"}, {"method": "PBEsol's bands alone, averaged over about 0.1 eV", "program": "our DFT code", "values": {"Sommerfeld coefficient": 0.547}, "minus_measured": {"Sommerfeld coefficient": -0.141}, "volume_above_measured_percent": -3.2, "vCPU_hours": 0.062, "longest_run": "Our DFT code, PBEsol relaxation (2 atoms, 2,601 k-points, 11 steps): 23 s on 4 vCPUs (Intel Xeon)"}, {"method": "revPBE's bands alone, averaged over about 0.1 eV", "program": "our DFT code", "values": {"Sommerfeld coefficient": 0.72}, "minus_measured": {"Sommerfeld coefficient": 0.032}, "volume_above_measured_percent": 10.5, "vCPU_hours": 0.057, "longest_run": "Our DFT code, revPBE relaxation (2 atoms, 5,324 k-points, 9 steps): 35 s on 4 vCPUs (Intel Xeon)"}, {"method": "RPBE's bands alone, averaged over about 0.1 eV", "program": "our DFT code", "values": {"Sommerfeld coefficient": 0.749}, "minus_measured": {"Sommerfeld coefficient": 0.061}, "volume_above_measured_percent": 12.6, "vCPU_hours": 0.042, "longest_run": "Our DFT code, RPBE relaxation (2 atoms, 5,324 k-points, 9 steps): 20 s on 4 vCPUs (AMD EPYC)"}], "GGAs with dispersion forces": [{"method": "BEEF-vdW's bands alone, averaged over about 0.1 eV", "program": "VASP 6.6.1", "values": {"Sommerfeld coefficient": 0.901}, "minus_measured": {"Sommerfeld coefficient": 0.213}, "volume_above_measured_percent": 10.0}, {"method": "optB86b-vdW's bands alone, averaged over about 0.1 eV", "program": "VASP 6.6.1", "values": {"Sommerfeld coefficient": 0.586}, "minus_measured": {"Sommerfeld coefficient": -0.102}, "volume_above_measured_percent": 0.2}, {"method": "optB88-vdW's bands alone, averaged over about 0.1 eV", "program": "VASP 6.6.1", "values": {"Sommerfeld coefficient": 0.611}, "minus_measured": {"Sommerfeld coefficient": -0.077}, "volume_above_measured_percent": 4.6}, {"method": "PBE+D3's bands alone, averaged over about 0.1 eV", "program": "our DFT code", "values": {"Sommerfeld coefficient": 0.621}, "minus_measured": {"Sommerfeld coefficient": -0.067}, "volume_above_measured_percent": -1.6, "vCPU_hours": 0.081, "longest_run": "Our DFT code, PBE+D3 relaxation (2 atoms, 6,292 k-points, 10 steps): 28 s on 4 vCPUs (AMD EPYC)"}, {"method": "rev-vdW-DF2's bands alone, averaged over about 0.1 eV", "program": "VASP 6.6.1", "values": {"Sommerfeld coefficient": 0.598}, "minus_measured": {"Sommerfeld coefficient": -0.09}, "volume_above_measured_percent": 1.2}, {"method": "revPBE+D3's bands alone, averaged over about 0.1 eV", "program": "our DFT code", "values": {"Sommerfeld coefficient": 0.593}, "minus_measured": {"Sommerfeld coefficient": -0.095}, "volume_above_measured_percent": -3.6, "vCPU_hours": 0.053, "longest_run": "Our DFT code, revPBE+D3 relaxation (2 atoms, 6,292 k-points, 9 steps): 18 s on 4 vCPUs (AMD EPYC)"}, {"method": "rVV10's bands alone, averaged over about 0.1 eV", "program": "VASP 6.6.1", "values": {"Sommerfeld coefficient": 0.757}, "minus_measured": {"Sommerfeld coefficient": 0.069}, "volume_above_measured_percent": 7.5}, {"method": "vdW-DF-cx's bands alone, averaged over about 0.1 eV", "program": "VASP 6.6.1", "values": {"Sommerfeld coefficient": 0.495}, "minus_measured": {"Sommerfeld coefficient": -0.193}, "volume_above_measured_percent": -2.1}, {"method": "vdW-DF3-opt2's bands alone, averaged over about 0.1 eV", "program": "VASP 6.6.1", "values": {"Sommerfeld coefficient": 0.563}, "minus_measured": {"Sommerfeld coefficient": -0.125}, "volume_above_measured_percent": 0.9}], "meta-GGAs": [{"method": "LAK's bands alone, averaged over about 0.1 eV", "program": "VASP 6.6.1", "values": {"Sommerfeld coefficient": 0.506}, "minus_measured": {"Sommerfeld coefficient": -0.182}, "volume_above_measured_percent": 16.6}, {"method": "MS2's bands alone, averaged over about 0.1 eV", "program": "VASP 6.6.1", "values": {"Sommerfeld coefficient": 0.478}, "minus_measured": {"Sommerfeld coefficient": -0.21}, "volume_above_measured_percent": -3.1}, {"method": "OFR2's bands alone, averaged over about 0.1 eV", "program": "VASP 6.6.1", "values": {"Sommerfeld coefficient": 0.491}, "minus_measured": {"Sommerfeld coefficient": -0.197}, "volume_above_measured_percent": -1.4}, {"method": "revTPSS's bands alone, averaged over about 0.1 eV", "program": "VASP 6.6.1", "values": {"Sommerfeld coefficient": 0.534}, "minus_measured": {"Sommerfeld coefficient": -0.154}, "volume_above_measured_percent": -3.7}, {"method": "r²SCAN's bands alone, averaged over about 0.1 eV", "program": "our DFT code", "values": {"Sommerfeld coefficient": 0.54}, "minus_measured": {"Sommerfeld coefficient": -0.148}, "volume_above_measured_percent": 2.5, "vCPU_hours": 0.13, "longest_run": "Our DFT code, r²SCAN relaxation (2 atoms, 5,819 k-points, 9 steps): 58 s on 4 vCPUs (Intel Xeon)"}, {"method": "r²SCAN's bands alone, averaged over about 0.1 eV", "program": "VASP 6.6.1", "values": {"Sommerfeld coefficient": 0.518}, "minus_measured": {"Sommerfeld coefficient": -0.17}, "volume_above_measured_percent": 1.7}, {"method": "r²SCAN+D3's bands alone, averaged over about 0.1 eV", "program": "our DFT code", "values": {"Sommerfeld coefficient": 0.525}, "minus_measured": {"Sommerfeld coefficient": -0.163}, "volume_above_measured_percent": -1.2, "vCPU_hours": 0.098, "longest_run": "Our DFT code, r²SCAN+D3 relaxation (2 atoms, 6,348 k-points, 12 steps): 58 s on 4 vCPUs (AMD EPYC)"}, {"method": "r²SCAN+D4's bands alone, averaged over about 0.1 eV", "program": "our DFT code", "values": {"Sommerfeld coefficient": 0.53}, "minus_measured": {"Sommerfeld coefficient": -0.158}, "volume_above_measured_percent": 0.3, "vCPU_hours": 0.07, "longest_run": "Our DFT code, r²SCAN+D4 relaxation (2 atoms, 5,819 k-points, 10 steps): 36 s on 4 vCPUs (AMD EPYC)"}, {"method": "r²SCAN+rVV10's bands alone, averaged over about 0.1 eV", "program": "our DFT code", "values": {"Sommerfeld coefficient": 0.528}, "minus_measured": {"Sommerfeld coefficient": -0.16}, "volume_above_measured_percent": -0.8, "vCPU_hours": 0.11, "longest_run": "Our DFT code, r²SCAN+rVV10 relaxation (2 atoms, 2,601 k-points, 9 steps): 22 s on 4 vCPUs (AMD EPYC)"}, {"method": "SCAN's bands alone, averaged over about 0.1 eV", "program": "VASP 6.6.1", "values": {"Sommerfeld coefficient": 0.463}, "minus_measured": {"Sommerfeld coefficient": -0.225}, "volume_above_measured_percent": -0.6}]}}